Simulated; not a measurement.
{"formula": "V5O9", "space_group": "P-1", "property": "cell", "units": {"volume": "Å³ per atom", "a": "Å", "b": "Å", "c": "Å", "α": "degrees", "β": "degrees", "γ": "degrees"}, "notes": ["The measured volume is a single paper's, mostly at room temperature, and other papers' can differ from it by 1 or 2%.", "A calculated cell leaves out zero-point and thermal expansion, unless its method names them.", "The starting structure is a measured one from the Crystallography Open Database, with 28 atoms in the primitive cell.", "The ground states with a U are in r²SCAN+U (U = 1 eV on V) and PBE+U (U = 2.4 eV on V).", "Each ground state has the lowest of a few collinear magnetic orders, which needn't be the real crystal's.", "The measured cell has been carried to the calculated one's setting, which needn't be its paper's.", "A method without structure_from relaxed the crystal itself. Its time sums all of its runs on this crystal, with any search of magnetic orders. A method with structure_from starts from that ground state, whose runs its time leaves out, and so does one with relaxed_again_from, which then relaxes the crystal by its own method. Runs on elements and free atoms, which many crystals share, are mostly left out too. Machines differ, so like runs' times can differ severalfold. K-points are counted before symmetry."], "notes_on_several_methods": [{"methods": ["LDA", "AM05", "BLYP", "PBE", "PBEsol", "revPBE", "RPBE", "BEEF-vdW", "optB86b-vdW", "optB88-vdW", "PBE+D3", "rev-vdW-DF2", "revPBE+D3", "rVV10", "vdW-DF-cx", "vdW-DF2", "vdW-DF3-opt2", "LAK", "revTPSS", "r²SCAN", "r²SCAN+D3", "r²SCAN+D4", "r²SCAN+rVV10", "SCAN"], "note": "The ground state's runs didn't search the filling of the open d or f shell, so a state of lower energy, perhaps with a gap, may have been missed."}], "measured": [{"quantity": "volume", "value": 9.99, "conditions": "at an unlisted temperature", "source": "Journal of Solid State Chemistry, 1991; COD 1008536"}, {"quantity": "a", "value": 5.472, "conditions": "at an unlisted temperature", "source": "Journal of Solid State Chemistry, 1991; COD 1008536"}, {"quantity": "b", "value": 7.002, "conditions": "at an unlisted temperature", "source": "Journal of Solid State Chemistry, 1991; COD 1008536"}, {"quantity": "c", "value": 8.352, "conditions": "at an unlisted temperature", "source": "Journal of Solid State Chemistry, 1991; COD 1008536"}, {"quantity": "α", "value": 69.5, "conditions": "at an unlisted temperature", "source": "Journal of Solid State Chemistry, 1991; COD 1008536"}, {"quantity": "β", "value": 75.09, "conditions": "at an unlisted temperature", "source": "Journal of Solid State Chemistry, 1991; COD 1008536"}, {"quantity": "γ", "value": 71.01, "conditions": "at an unlisted temperature", "source": "Journal of Solid State Chemistry, 1991; COD 1008536"}], "calculated": {"the local density approximation": [{"method": "LDA", "program": "our DFT code", "values": {"volume": 9.25, "a": 5.306, "b": 6.978, "c": 8.151, "α": 67.82, "β": 75.75, "γ": 69.14}, "minus_measured": {"volume": -0.74, "a": -0.166, "b": -0.024, "c": -0.201, "α": -1.68, "β": 0.66, "γ": -1.87}, "volume_above_measured_percent": -7.4, "magnetic_order": "ferromagnetic", "vCPU_hours": 79, "longest_run": "Our DFT code, LDA relaxation (28 atoms, 168 k-points, spin-polarised, 23 steps): 53 min on 32 vCPUs (AMD EPYC)"}], "GGAs": [{"method": "AM05", "program": "VASP 6.6.1", "values": {"volume": 9.82, "a": 5.444, "b": 6.987, "c": 8.303, "α": 69.14, "β": 75.27, "γ": 70.65}, "minus_measured": {"volume": -0.17, "a": -0.028, "b": -0.015, "c": -0.049, "α": -0.36, "β": 0.18, "γ": -0.36}, "volume_above_measured_percent": -1.6, "magnetic_order": "ferromagnetic"}, {"method": "BLYP", "program": "our DFT code", "values": {"volume": 10.49, "a": 5.567, "b": 7.115, "c": 8.492, "α": 69.43, "β": 75.26, "γ": 70.74}, "minus_measured": {"volume": 0.5, "a": 0.095, "b": 0.113, "c": 0.14, "α": -0.07, "β": 0.17, "γ": -0.27}, "volume_above_measured_percent": 5.0, "magnetic_order": "ferromagnetic", "vCPU_hours": 41, "longest_run": "Our DFT code, BLYP relaxation (56 atoms, 80 k-points, spin-polarised, 14 steps): 12 min on 16 vCPUs (AMD EPYC)"}, {"method": "PBE", "program": "VASP 6.6.1", "values": {"volume": 10.17, "a": 5.509, "b": 7.057, "c": 8.401, "α": 69.26, "β": 75.21, "γ": 70.67}, "minus_measured": {"volume": 0.18, "a": 0.037, "b": 0.055, "c": 0.049, "α": -0.24, "β": 0.12, "γ": -0.34}, "volume_above_measured_percent": 1.8, "magnetic_order": "ferromagnetic"}, {"method": "PBE", "program": "our DFT code", "values": {"volume": 10.17, "a": 5.51, "b": 7.055, "c": 8.402, "α": 69.26, "β": 75.23, "γ": 70.67}, "minus_measured": {"volume": 0.18, "a": 0.038, "b": 0.053, "c": 0.05, "α": -0.24, "β": 0.14, "γ": -0.34}, "volume_above_measured_percent": 1.8, "magnetic_order": "ferromagnetic", "vCPU_hours": 44, "longest_run": "Our DFT code, PBE relaxation (56 atoms, 80 k-points, spin-polarised, 16 steps): 17 min on 16 vCPUs (AMD EPYC)"}, {"method": "PBEsol", "program": "our DFT code", "values": {"volume": 9.8, "a": 5.44, "b": 6.976, "c": 8.3, "α": 69.15, "β": 75.27, "γ": 70.69}, "minus_measured": {"volume": -0.19, "a": -0.032, "b": -0.026, "c": -0.052, "α": -0.35, "β": 0.18, "γ": -0.32}, "volume_above_measured_percent": -1.9, "magnetic_order": "ferromagnetic", "vCPU_hours": 45, "longest_run": "Our DFT code, PBEsol single point, with its SCF unconverged (56 atoms, 48 k-points, spin-polarised, light settings): 13 min on 16 vCPUs (Intel Xeon)"}, {"method": "PBEsol", "program": "VASP 6.6.1", "values": {"volume": 9.81, "a": 5.44, "b": 6.98, "c": 8.301, "α": 69.15, "β": 75.26, "γ": 70.7}, "minus_measured": {"volume": -0.18, "a": -0.032, "b": -0.022, "c": -0.051, "α": -0.35, "β": 0.17, "γ": -0.31}, "volume_above_measured_percent": -1.8, "magnetic_order": "ferromagnetic"}, {"method": "revPBE", "program": "our DFT code", "values": {"volume": 10.37, "a": 5.546, "b": 7.1, "c": 8.458, "α": 69.29, "β": 75.25, "γ": 70.62}, "minus_measured": {"volume": 0.38, "a": 0.074, "b": 0.098, "c": 0.106, "α": -0.21, "β": 0.16, "γ": -0.39}, "volume_above_measured_percent": 3.8, "magnetic_order": "ferromagnetic", "vCPU_hours": 23, "longest_run": "Our DFT code, revPBE single point (56 atoms, 40 k-points, spin-polarised, light settings): 9.0 min on 16 vCPUs (AMD EPYC)"}, {"method": "RPBE", "program": "our DFT code", "values": {"volume": 10.45, "a": 5.559, "b": 7.117, "c": 8.481, "α": 69.31, "β": 75.27, "γ": 70.62}, "minus_measured": {"volume": 0.46, "a": 0.087, "b": 0.115, "c": 0.129, "α": -0.19, "β": 0.18, "γ": -0.39}, "volume_above_measured_percent": 4.6, "magnetic_order": "ferromagnetic", "vCPU_hours": 35, "longest_run": "Our DFT code, RPBE single point (56 atoms, 40 k-points, spin-polarised, light settings): 15 min on 16 vCPUs (Intel Xeon)"}], "GGAs with dispersion forces": [{"method": "BEEF-vdW", "program": "VASP 6.6.1", "values": {"volume": 10.31, "a": 5.537, "b": 7.072, "c": 8.446, "α": 69.37, "β": 75.15, "γ": 70.81}, "minus_measured": {"volume": 0.32, "a": 0.065, "b": 0.07, "c": 0.094, "α": -0.13, "β": 0.06, "γ": -0.2}, "volume_above_measured_percent": 3.2, "magnetic_order": "ferromagnetic"}, {"method": "optB86b-vdW", "program": "VASP 6.6.1", "values": {"volume": 9.96, "a": 5.464, "b": 7.009, "c": 8.353, "α": 69.2, "β": 75.22, "γ": 70.88}, "minus_measured": {"volume": -0.03, "a": -0.008, "b": 0.007, "c": 0.001, "α": -0.3, "β": 0.13, "γ": -0.13}, "volume_above_measured_percent": -0.2, "magnetic_order": "ferromagnetic"}, {"method": "optB88-vdW", "program": "VASP 6.6.1", "values": {"volume": 10.07, "a": 5.486, "b": 7.027, "c": 8.382, "α": 69.28, "β": 75.2, "γ": 70.9}, "minus_measured": {"volume": 0.08, "a": 0.014, "b": 0.025, "c": 0.03, "α": -0.22, "β": 0.11, "γ": -0.11}, "volume_above_measured_percent": 0.8, "magnetic_order": "ferromagnetic"}, {"method": "PBE+D3", "program": "our DFT code", "values": {"volume": 9.96, "a": 5.467, "b": 7.005, "c": 8.351, "α": 69.19, "β": 75.21, "γ": 70.82}, "minus_measured": {"volume": -0.03, "a": -0.005, "b": 0.003, "c": -0.001, "α": -0.31, "β": 0.12, "γ": -0.19}, "volume_above_measured_percent": -0.3, "magnetic_order": "ferromagnetic", "vCPU_hours": 35, "longest_run": "Our DFT code, PBE+D3 relaxation (56 atoms, 80 k-points, spin-polarised, 13 steps): 11 min on 16 vCPUs (AMD EPYC)"}, {"method": "rev-vdW-DF2", "program": "VASP 6.6.1", "values": {"volume": 9.99, "a": 5.469, "b": 7.012, "c": 8.358, "α": 69.22, "β": 75.22, "γ": 70.87}, "minus_measured": {"volume": 0.0, "a": -0.003, "b": 0.01, "c": 0.006, "α": -0.28, "β": 0.13, "γ": -0.14}, "volume_above_measured_percent": 0.0, "magnetic_order": "ferromagnetic"}, {"method": "revPBE+D3", "program": "our DFT code", "values": {"volume": 9.94, "a": 5.456, "b": 6.998, "c": 8.354, "α": 69.15, "β": 75.21, "γ": 70.96}, "minus_measured": {"volume": -0.05, "a": -0.016, "b": -0.004, "c": 0.002, "α": -0.35, "β": 0.12, "γ": -0.05}, "volume_above_measured_percent": -0.5, "magnetic_order": "ferromagnetic", "vCPU_hours": 34, "longest_run": "Our DFT code, revPBE+D3 relaxation (56 atoms, 80 k-points, spin-polarised, 22 steps): 22 min on 16 vCPUs (AMD EPYC)"}, {"method": "rVV10", "program": "VASP 6.6.1", "values": {"volume": 10.28, "a": 5.527, "b": 7.067, "c": 8.442, "α": 69.35, "β": 75.18, "γ": 70.95}, "minus_measured": {"volume": 0.29, "a": 0.055, "b": 0.065, "c": 0.09, "α": -0.15, "β": 0.09, "γ": -0.06}, "volume_above_measured_percent": 2.9, "magnetic_order": "ferromagnetic"}, {"method": "vdW-DF-cx", "program": "VASP 6.6.1", "values": {"volume": 9.87, "a": 5.445, "b": 6.99, "c": 8.326, "α": 69.15, "β": 75.23, "γ": 70.87}, "minus_measured": {"volume": -0.12, "a": -0.027, "b": -0.012, "c": -0.026, "α": -0.35, "β": 0.14, "γ": -0.14}, "volume_above_measured_percent": -1.2, "magnetic_order": "ferromagnetic"}, {"method": "vdW-DF2", "program": "VASP 6.6.1", "values": {"volume": 10.68, "a": 5.603, "b": 7.141, "c": 8.55, "α": 69.55, "β": 75.14, "γ": 70.96}, "minus_measured": {"volume": 0.69, "a": 0.131, "b": 0.139, "c": 0.198, "α": 0.05, "β": 0.05, "γ": -0.05}, "volume_above_measured_percent": 6.9, "magnetic_order": "ferromagnetic"}, {"method": "vdW-DF3-opt2", "program": "VASP 6.6.1", "values": {"volume": 9.94, "a": 5.461, "b": 7.003, "c": 8.346, "α": 69.2, "β": 75.23, "γ": 70.88}, "minus_measured": {"volume": -0.05, "a": -0.011, "b": 0.001, "c": -0.006, "α": -0.3, "β": 0.14, "γ": -0.13}, "volume_above_measured_percent": -0.5, "magnetic_order": "ferromagnetic"}], "meta-GGAs": [{"method": "LAK", "program": "VASP 6.6.1", "values": {"volume": 10.31, "a": 5.536, "b": 7.01, "c": 8.454, "α": 70.31, "β": 74.85, "γ": 71.5}, "minus_measured": {"volume": 0.32, "a": 0.064, "b": 0.008, "c": 0.102, "α": 0.81, "β": -0.24, "γ": 0.49}, "volume_above_measured_percent": 3.2, "magnetic_order": "ferromagnetic"}, {"method": "revTPSS", "program": "VASP 6.6.1", "values": {"volume": 10.02, "a": 5.489, "b": 7.021, "c": 8.37, "α": 69.19, "β": 75.04, "γ": 70.49}, "minus_measured": {"volume": 0.03, "a": 0.017, "b": 0.019, "c": 0.018, "α": -0.31, "β": -0.05, "γ": -0.52}, "volume_above_measured_percent": 0.3, "magnetic_order": "ferromagnetic"}, {"method": "r²SCAN", "program": "our DFT code", "values": {"volume": 9.97, "a": 5.484, "b": 6.984, "c": 8.365, "α": 69.44, "β": 74.99, "γ": 70.58}, "minus_measured": {"volume": -0.02, "a": 0.012, "b": -0.018, "c": 0.013, "α": -0.06, "β": -0.1, "γ": -0.43}, "volume_above_measured_percent": -0.2, "magnetic_order": "ferromagnetic", "vCPU_hours": 15, "H100_GPU_hours": 0.0078, "longest_run": "Our DFT code, r²SCAN single point (56 atoms, 40 k-points, spin-polarised, light settings): 9.2 min on 4 vCPUs (AMD EPYC 7R43)"}, {"method": "r²SCAN", "program": "VASP 6.6.1", "values": {"volume": 9.97, "a": 5.484, "b": 6.985, "c": 8.366, "α": 69.44, "β": 74.98, "γ": 70.57}, "minus_measured": {"volume": -0.02, "a": 0.012, "b": -0.017, "c": 0.014, "α": -0.06, "β": -0.11, "γ": -0.44}, "volume_above_measured_percent": -0.1, "magnetic_order": "ferromagnetic"}, {"method": "r²SCAN+D3", "program": "our DFT code", "values": {"volume": 9.88, "a": 5.466, "b": 6.963, "c": 8.342, "α": 69.4, "β": 74.99, "γ": 70.63}, "minus_measured": {"volume": -0.11, "a": -0.006, "b": -0.039, "c": -0.01, "α": -0.1, "β": -0.1, "γ": -0.38}, "volume_above_measured_percent": -1.1, "magnetic_order": "ferromagnetic", "vCPU_hours": 16, "longest_run": "Our DFT code, r²SCAN+D3 single point (28 atoms, 378 k-points, spin-polarised): 6.3 min on 16 vCPUs (AMD EPYC)"}, {"method": "r²SCAN+D4", "program": "our DFT code", "values": {"volume": 9.9, "a": 5.47, "b": 6.966, "c": 8.345, "α": 69.42, "β": 74.99, "γ": 70.62}, "minus_measured": {"volume": -0.09, "a": -0.002, "b": -0.036, "c": -0.007, "α": -0.08, "β": -0.1, "γ": -0.39}, "volume_above_measured_percent": -0.9, "magnetic_order": "ferromagnetic", "vCPU_hours": 21, "longest_run": "Our DFT code, r²SCAN+D4 single point with band energies (28 atoms, 378 k-points, bands at 202 k-points, spin-polarised): 8.5 min on 16 vCPUs (Intel Xeon)"}, {"method": "r²SCAN+rVV10", "program": "our DFT code", "values": {"volume": 9.89, "a": 5.468, "b": 6.965, "c": 8.346, "α": 69.4, "β": 74.99, "γ": 70.65}, "minus_measured": {"volume": -0.1, "a": -0.004, "b": -0.037, "c": -0.006, "α": -0.1, "β": -0.1, "γ": -0.36}, "volume_above_measured_percent": -0.9, "magnetic_order": "ferromagnetic", "vCPU_hours": 15, "longest_run": "Our DFT code, r²SCAN+rVV10 relaxation (28 atoms, 140 k-points, spin-polarised, 9 steps): 8.1 min on 16 vCPUs (Intel Xeon)"}, {"method": "SCAN", "program": "VASP 6.6.1", "values": {"volume": 9.97, "a": 5.483, "b": 6.95, "c": 8.365, "α": 69.87, "β": 74.9, "γ": 71.02}, "minus_measured": {"volume": -0.02, "a": 0.011, "b": -0.052, "c": 0.013, "α": 0.37, "β": -0.19, "γ": 0.01}, "volume_above_measured_percent": -0.2, "magnetic_order": "ferromagnetic, undecided"}], "functionals with a Hubbard U": [{"method": "PBE+U", "program": "our DFT code", "values": {"volume": 10.47, "a": 7.026, "b": 8.484, "c": 11.175, "α": 74.44, "β": 71.79, "γ": 70.49}, "minus_measured": {"volume": 0.48, "a": 1.554, "b": 1.482, "c": 2.823, "α": 4.94, "β": -3.3, "γ": -0.52}, "volume_above_measured_percent": 4.8, "magnetic_order": "ferromagnetic", "vCPU_hours": 28, "longest_run": "Our DFT code, PBE+U relaxation (112 atoms, 45 k-points, spin-polarised, 2 steps): 12 min on 16 vCPUs (Intel Xeon)", "notes_on_the_results": {"notes": ["Its relaxed structure has 56 atoms in the primitive cell, where the starting one has 28."]}}, {"method": "r²SCAN+U", "program": "our DFT code", "values": {"volume": 10.13, "a": 5.5, "b": 6.962, "c": 8.405, "α": 70.55, "β": 74.75, "γ": 71.83}, "minus_measured": {"volume": 0.14, "a": 0.028, "b": -0.04, "c": 0.053, "α": 1.05, "β": -0.34, "γ": 0.82}, "volume_above_measured_percent": 1.4, "magnetic_order": "ferromagnetic", "vCPU_hours": 28, "H100_GPU_hours": 0.017, "longest_run": "Our DFT code, r²SCAN+U single point (56 atoms, 40 k-points, spin-polarised, light settings): 12 min on 4 vCPUs (Intel Xeon Platinum 8259CL)"}], "hybrid functionals": [{"method": "B3LYP", "program": "our DFT code", "values": {"volume": 10.41, "a": 5.544, "b": 6.991, "c": 8.492, "α": 70.79, "β": 75.08, "γ": 72.18}, "minus_measured": {"volume": 0.42, "a": 0.072, "b": -0.011, "c": 0.14, "α": 1.29, "β": -0.01, "γ": 1.17}, "volume_above_measured_percent": 4.2, "magnetic_order": "ferromagnetic, undecided", "vCPU_hours": 121, "H100_GPU_hours": 0.048, "longest_run": "Our DFT code, B3LYP single point (56 atoms, 12 k-points, spin-polarised): 71 min on 32 vCPUs (AMD EPYC)"}, {"method": "HSE06", "program": "our DFT code", "values": {"volume": 10.12, "a": 5.497, "b": 6.93, "c": 8.412, "α": 70.8, "β": 74.85, "γ": 72.12}, "minus_measured": {"volume": 0.13, "a": 0.025, "b": -0.072, "c": 0.06, "α": 1.3, "β": -0.24, "γ": 1.11}, "volume_above_measured_percent": 1.3, "magnetic_order": "ferromagnetic, undecided", "vCPU_hours": 127, "H100_GPU_hours": 0.053, "longest_run": "Our DFT code, HSE06 single point (56 atoms, 12 k-points, spin-polarised): 97 min on 32 vCPUs (Intel Xeon)"}, {"method": "HSE06+D3", "program": "our DFT code", "values": {"volume": 9.89, "a": 5.456, "b": 6.877, "c": 8.345, "α": 70.76, "β": 74.68, "γ": 72.18}, "minus_measured": {"volume": -0.1, "a": -0.016, "b": -0.125, "c": -0.007, "α": 1.26, "β": -0.41, "γ": 1.17}, "volume_above_measured_percent": -1.0, "magnetic_order": "ferromagnetic, undecided", "vCPU_hours": 62, "longest_run": "Our DFT code, HSE06+D3 single point (56 atoms, 12 k-points, spin-polarised): 27 min on 32 vCPUs (Intel Xeon)"}, {"method": "HSEsol", "program": "our DFT code", "values": {"volume": 9.86, "a": 5.452, "b": 6.872, "c": 8.336, "α": 70.77, "β": 74.75, "γ": 72.05}, "minus_measured": {"volume": -0.13, "a": -0.02, "b": -0.13, "c": -0.016, "α": 1.27, "β": -0.34, "γ": 1.04}, "volume_above_measured_percent": -1.3, "magnetic_order": "ferromagnetic, undecided", "vCPU_hours": 365, "H100_GPU_hours": 0.048, "longest_run": "Our DFT code, HSEsol relaxation (56 atoms, 12 k-points, spin-polarised, 14 steps): 3.4 h on 32 vCPUs (Intel Xeon)"}, {"method": "PBE0", "program": "our DFT code", "values": {"volume": 10.12, "a": 5.496, "b": 6.929, "c": 8.413, "α": 70.81, "β": 74.83, "γ": 72.16}, "minus_measured": {"volume": 0.13, "a": 0.024, "b": -0.073, "c": 0.061, "α": 1.31, "β": -0.26, "γ": 1.15}, "volume_above_measured_percent": 1.3, "magnetic_order": "ferromagnetic, undecided", "vCPU_hours": 161, "H100_GPU_hours": 0.048, "longest_run": "Our DFT code, PBE0 single point (56 atoms, 12 k-points, spin-polarised): 2.1 h on 32 vCPUs (Intel Xeon)"}, {"method": "r²SCAN0", "program": "our DFT code", "values": {"volume": 10.02, "a": 5.478, "b": 6.908, "c": 8.387, "α": 70.83, "β": 74.58, "γ": 72.23}, "minus_measured": {"volume": 0.03, "a": 0.006, "b": -0.094, "c": 0.035, "α": 1.33, "β": -0.51, "γ": 1.22}, "volume_above_measured_percent": 0.3, "magnetic_order": "ferromagnetic, undecided", "vCPU_hours": 114, "H100_GPU_hours": 0.048, "longest_run": "Our DFT code, r²SCAN0 single point (28 atoms, 24 k-points, spin-polarised): 38 min on 16 vCPUs (AMD EPYC)"}, {"method": "r²SCANh", "program": "our DFT code", "values": {"volume": 10.06, "a": 5.486, "b": 6.923, "c": 8.39, "α": 70.79, "β": 74.8, "γ": 72}, "minus_measured": {"volume": 0.07, "a": 0.014, "b": -0.079, "c": 0.038, "α": 1.29, "β": -0.29, "γ": 0.99}, "volume_above_measured_percent": 0.7, "magnetic_order": "ferromagnetic", "vCPU_hours": 182, "H100_GPU_hours": 0.048, "longest_run": "Our DFT code, r²SCANh single point with band energies, unfinished (28 atoms, 60 k-points, bands at 11 k-points, spin-polarised): 5.0 h on 16 vCPUs (Intel Xeon)"}]}, "without_a_value": [{"methods": ["r²SCAN in ABINIT", "MS2 in VASP"], "why": "It gave no result. It was stopped before it finished."}, {"methods": ["r²SCAN-L in VASP"], "why": "Our set-up doesn't run it."}, {"methods": ["OFR2 in VASP"], "why": "Our set-up doesn't run it."}]}